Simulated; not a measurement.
{"formula": "Co2Si", "space_group": "Pnma", "property": "formation and cohesive energy", "units": {"formation energy": "eV per atom", "cohesive energy": "eV per atom"}, "notes": ["A measured enthalpy of formation is usually for about 298 K, and from the elements in their standard states. It includes zero-point motion and the heat that the compound and its elements take up from 0 K, which a calculated formation energy leaves out.", "The measured volume is a single paper's, mostly at room temperature, and other papers' can differ from it by 1 or 2%.", "The starting structure is a measured one from the Crystallography Open Database, with 12 atoms in the primitive cell.", "Each ground state has the lowest of a few collinear magnetic orders, which needn't be the real crystal's.", "A method without structure_from relaxed the crystal itself. Its time sums all of its runs on this crystal, with any search of magnetic orders. A method with structure_from starts from that ground state, whose runs its time leaves out, and so does one with relaxed_again_from, which then relaxes the crystal by its own method. Runs on elements and free atoms, which many crystals share, are mostly left out too. Machines differ, so like runs' times can differ severalfold. K-points are counted before symmetry."], "measured": [{"quantity": "enthalpy of formation", "value": -0.425, "conditions": "give or take 0.021, at 298 K, by Knudsen effusion mass spectrometry, taken here to be of the form with space group Pnma", "source": "Lexa et al., Chemistry of Materials, 1996"}, {"quantity": "cohesive energy", "value": 4.94, "conditions": "as an enthalpy, which we made from the first enthalpy of formation above and the elements' measured enthalpies of atomisation at 298 K", "source": "for the elements, McBride et al., NASA Glenn Coefficients for Calculating Thermodynamic Properties of Individual Species, 2002; Cox et al., CODATA Key Values for Thermodynamics, 1989", "remark": "Vibrations, and the free atoms' spin–orbit coupling, usually put such a value below the cohesive energy that is calculated without them, most of all with light or with heavy elements."}], "calculated": {"learned potentials": [{"method": "MACE-MPA-0 (a learned potential that was trained on PBE), at its own relaxed structure and not DFT's", "program": "UPET 0.3.1; MACE 0.3.16; ASE 3.30", "values": {"formation energy": -0.461}, "minus_measured": {"formation energy": -0.036}, "vCPU_hours": 0.49, "longest_run": "The learned potentials MACE-MPA-0, PET-MAD, PET-OMat and PET-OMATPES, relaxation in each (43 atoms): 49 s on 4 vCPUs (AMD EPYC)", "time_is_shared_with": ["PET-OMATPES", "PET-OMat"]}, {"method": "PET-OMat (a learned potential that was trained on PBE), at its own relaxed structure and not DFT's", "program": "UPET 0.3.1; MACE 0.3.16; ASE 3.30", "values": {"formation energy": -0.46}, "minus_measured": {"formation energy": -0.035}, "vCPU_hours": 0.49, "longest_run": "The learned potentials MACE-MPA-0, PET-MAD, PET-OMat and PET-OMATPES, relaxation in each (43 atoms): 49 s on 4 vCPUs (AMD EPYC)", "time_is_shared_with": ["PET-OMATPES", "MACE-MPA-0"]}, {"method": "PET-OMATPES (a learned potential that was trained on r²SCAN), at its own relaxed structure and not DFT's", "program": "UPET 0.3.1; MACE 0.3.16; ASE 3.30", "notes": ["In our tests against r²SCAN, PET-OMATPES's formation energies were typically 0.1 eV too low for each Co (with a scatter of 0.1)."], "values": {"formation energy": -0.339}, "minus_measured": {"formation energy": 0.086}, "vCPU_hours": 0.49, "longest_run": "The learned potentials MACE-MPA-0, PET-MAD, PET-OMat and PET-OMATPES, relaxation in each (43 atoms): 49 s on 4 vCPUs (AMD EPYC)", "time_is_shared_with": ["PET-OMat", "MACE-MPA-0"]}], "the local density approximation": [{"method": "LDA", "program": "our DFT code", "notes": ["Its PAW files were made for PBE, and in tests two programs' LDA formation energies typically differed by 0.01 eV per atom, and by 0.02 in oxides."], "values": {"formation energy": -0.584}, "minus_measured": {"formation energy": -0.159}, "volume_above_measured_percent": -8.4, "magnetic_order": "ferromagnetic, undecided", "vCPU_hours": 1.5, "longest_run": "Our DFT code, LDA single point (24 atoms, 144 k-points, spin-polarised, light settings): 60 s on 16 vCPUs (AMD EPYC)"}], "GGAs": [{"method": "AM05", "program": "VASP 6.6.1", "values": {"formation energy": -0.572}, "minus_measured": {"formation energy": -0.147}, "volume_above_measured_percent": -6.4, "magnetic_order": "ferromagnetic, undecided"}, {"method": "BLYP", "program": "our DFT code", "values": {"formation energy": -0.24}, "minus_measured": {"formation energy": 0.185}, "volume_above_measured_percent": 2.7, "magnetic_order": "ferromagnetic", "vCPU_hours": 3.6, "longest_run": "Our DFT code, BLYP single point (12 atoms, 240 k-points, spin-polarised, light settings): 3.3 min on 4 vCPUs (Intel Xeon)"}, {"method": "PBE", "program": "VASP 6.6.1", "values": {"formation energy": -0.444}, "minus_measured": {"formation energy": -0.019}, "volume_above_measured_percent": -2.3, "magnetic_order": "ferromagnetic, undecided"}, {"method": "PBE", "program": "our DFT code", "values": {"formation energy": -0.444}, "minus_measured": {"formation energy": -0.019}, "volume_above_measured_percent": -2.4, "magnetic_order": "ferromagnetic", "vCPU_hours": 4.1, "longest_run": "Our DFT code, PBE single point (12 atoms, 240 k-points, spin-polarised, light settings): 6.4 min on 4 vCPUs (Intel Xeon)"}, {"method": "PBEsol", "program": "our DFT code", "values": {"formation energy": -0.536}, "minus_measured": {"formation energy": -0.111}, "volume_above_measured_percent": -5.9, "magnetic_order": "ferromagnetic, undecided", "vCPU_hours": 0.46, "longest_run": "Our DFT code, PBEsol single point (12 atoms, 280 k-points, spin-polarised, light settings): 32 s on 4 vCPUs (AMD EPYC)"}, {"method": "PBEsol", "program": "VASP 6.6.1", "values": {"formation energy": -0.536}, "minus_measured": {"formation energy": -0.111}, "volume_above_measured_percent": -5.8, "magnetic_order": "ferromagnetic, undecided"}, {"method": "revPBE", "program": "our DFT code", "values": {"formation energy": -0.41}, "minus_measured": {"formation energy": 0.015}, "volume_above_measured_percent": -0.7, "magnetic_order": "ferromagnetic", "vCPU_hours": 6.1, "longest_run": "Our DFT code, revPBE single point (12 atoms, 240 k-points, spin-polarised, light settings): 7.0 min on 4 vCPUs (Intel Xeon)"}, {"method": "RPBE", "program": "our DFT code", "values": {"formation energy": -0.396}, "minus_measured": {"formation energy": 0.029}, "volume_above_measured_percent": 0.0, "magnetic_order": "ferromagnetic", "vCPU_hours": 11, "longest_run": "Our DFT code, RPBE relaxation (24 atoms, 144 k-points, spin-polarised, 3 steps): 17 min on 16 vCPUs (Intel Xeon)"}], "GGAs with dispersion forces": [{"method": "BEEF-vdW", "program": "VASP 6.6.1", "values": {"formation energy": -0.389}, "minus_measured": {"formation energy": 0.036}, "volume_above_measured_percent": -1.2, "magnetic_order": "ferromagnetic"}, {"method": "optB86b-vdW", "program": "VASP 6.6.1", "values": {"formation energy": -0.443}, "minus_measured": {"formation energy": -0.018}, "volume_above_measured_percent": -3.9, "magnetic_order": "ferromagnetic, undecided"}, {"method": "optB88-vdW", "program": "VASP 6.6.1", "values": {"formation energy": -0.369}, "minus_measured": {"formation energy": 0.056}, "volume_above_measured_percent": -2.1, "magnetic_order": "ferromagnetic"}, {"method": "PBE+D3", "program": "our DFT code", "values": {"formation energy": -0.543}, "minus_measured": {"formation energy": -0.118}, "volume_above_measured_percent": -5.6, "magnetic_order": "ferromagnetic, undecided", "vCPU_hours": 2.2, "longest_run": "Our DFT code, PBE+D3 single point (12 atoms, 280 k-points, spin-polarised, light settings): 2.2 min on 4 vCPUs (AMD EPYC)"}, {"method": "rev-vdW-DF2", "program": "VASP 6.6.1", "values": {"formation energy": -0.443}, "minus_measured": {"formation energy": -0.018}, "volume_above_measured_percent": -3.7, "magnetic_order": "ferromagnetic, undecided"}, {"method": "revPBE+D3", "program": "our DFT code", "values": {"formation energy": -0.605}, "minus_measured": {"formation energy": -0.18}, "volume_above_measured_percent": -7.1, "magnetic_order": "ferromagnetic, undecided", "vCPU_hours": 2.1, "longest_run": "Our DFT code, revPBE+D3 single point (12 atoms, 280 k-points, spin-polarised, light settings): 2.2 min on 4 vCPUs (AMD EPYC)"}, {"method": "rVV10", "program": "VASP 6.6.1", "values": {"formation energy": -0.374}, "minus_measured": {"formation energy": 0.051}, "volume_above_measured_percent": -1.1, "magnetic_order": "ferromagnetic, undecided"}, {"method": "vdW-DF-cx", "program": "VASP 6.6.1", "values": {"formation energy": -0.485}, "minus_measured": {"formation energy": -0.06}, "volume_above_measured_percent": -5.0, "magnetic_order": "ferromagnetic, undecided"}, {"method": "vdW-DF2", "program": "VASP 6.6.1", "values": {"formation energy": -0.186}, "minus_measured": {"formation energy": 0.239}, "volume_above_measured_percent": 4.7, "magnetic_order": "ferromagnetic, undecided"}, {"method": "vdW-DF3-opt2", "program": "VASP 6.6.1", "values": {"formation energy": -0.452}, "minus_measured": {"formation energy": -0.027}, "volume_above_measured_percent": -4.0, "magnetic_order": "ferromagnetic, undecided"}, {"method": "BEEF-vdW, with its ensemble's spread", "program": "VASP 6.6.1", "relaxed_again_from": "r²SCAN", "magnetic_order_of_its_ground_state": "ferromagnetic", "uncertainty_of_the_calculation": {"formation energy": 0.14}, "values": {"formation energy": -0.389}, "minus_measured": {"formation energy": 0.036}}], "meta-GGAs": [{"method": "LAK", "program": "VASP 6.6.1", "values": {"formation energy": -0.095}, "minus_measured": {"formation energy": 0.33}, "volume_above_measured_percent": 1.6, "magnetic_order": "antiferromagnetic"}, {"method": "MS2", "program": "VASP 6.6.1", "notes": ["In our tests on magnetic metals, MS2's runs in VASP on one structure settled in states up to 0.17 eV per atom apart."], "values": {"formation energy": -0.309}, "minus_measured": {"formation energy": 0.116}, "volume_above_measured_percent": -4.4, "magnetic_order": "antiferromagnetic", "notes_on_the_results": {"notes": ["Its formation energy is from ferromagnetic fcc Co (space group Fm-3m, not its usual form) and Si (space group Fd-3m)."]}}, {"method": "OFR2", "program": "VASP 6.6.1", "notes": ["In our tests this functional took one or more elements, which it isn't run on, to energies that seem too low by over 0.1 eV per atom. A compound could do the same."], "values": {"formation energy": -0.418}, "minus_measured": {"formation energy": 0.007}, "volume_above_measured_percent": -5.3, "magnetic_order": "ferromagnetic"}, {"method": "revTPSS", "program": "VASP 6.6.1", "notes": ["In our tests this functional took one or more elements, which it isn't run on, to energies that seem too low by over 0.1 eV per atom. A compound could do the same."], "values": {"formation energy": -0.536}, "minus_measured": {"formation energy": -0.111}, "volume_above_measured_percent": -6.1, "magnetic_order": "ferromagnetic, undecided"}, {"method": "r²SCAN", "program": "our DFT code", "values": {"formation energy": -0.316, "cohesive energy": 5.02}, "minus_measured": {"formation energy": 0.109, "cohesive energy": 0.08}, "volume_above_measured_percent": -4.2, "magnetic_order": "ferromagnetic", "vCPU_hours": 7.4, "H100_GPU_hours": 0.037, "longest_run": "Our DFT code, r²SCAN relaxation (12 atoms, 320 k-points, spin-polarised, 8 steps): 34 min on 4 vCPUs (Intel Xeon 6975P-C)", "notes_on_the_results": {"notes": ["Its formation energy is from ferromagnetic fcc Co (space group Fm-3m, lower in r²SCAN than its usual form) and Si (space group Fd-3m)."]}}, {"method": "r²SCAN", "program": "VASP 6.6.1", "values": {"formation energy": -0.312, "cohesive energy": 5.0}, "minus_measured": {"formation energy": 0.113, "cohesive energy": 0.06}, "volume_above_measured_percent": -4.3, "magnetic_order": "ferromagnetic", "notes_on_the_results": {"notes": ["Its formation energy is from ferromagnetic fcc Co (space group Fm-3m, lower in r²SCAN than its usual form) and Si (space group Fd-3m)."]}}, {"method": "r²SCAN", "program": "ABINIT 10.8.3", "values": {"formation energy": -0.313}, "minus_measured": {"formation energy": 0.112}, "volume_above_measured_percent": -4.0, "magnetic_order": "ferromagnetic", "notes_on_the_results": {"notes": ["Its formation energy is from ferromagnetic fcc Co (space group Fm-3m, lower in r²SCAN than its usual form) and Si (space group Fd-3m)."]}}, {"method": "r²SCAN+D3", "program": "our DFT code", "values": {"formation energy": -0.365}, "minus_measured": {"formation energy": 0.06}, "volume_above_measured_percent": -5.6, "magnetic_order": "ferromagnetic", "vCPU_hours": 6.1, "longest_run": "Our DFT code, r²SCAN+D3 relaxation (12 atoms, 320 k-points, spin-polarised, 8 steps): 6.8 min on 16 vCPUs (AMD EPYC)"}, {"method": "r²SCAN+D4", "program": "our DFT code", "values": {"formation energy": -0.351}, "minus_measured": {"formation energy": 0.074}, "volume_above_measured_percent": -5.1, "magnetic_order": "ferromagnetic", "vCPU_hours": 2.9, "longest_run": "Our DFT code, r²SCAN+D4 single point (12 atoms, 280 k-points, spin-polarised, light settings): 5.1 min on 4 vCPUs (Intel Xeon)"}, {"method": "r²SCAN+rVV10", "program": "our DFT code", "values": {"formation energy": -0.334, "cohesive energy": 5.27}, "minus_measured": {"formation energy": 0.091, "cohesive energy": 0.33}, "volume_above_measured_percent": -4.9, "magnetic_order": "ferromagnetic", "vCPU_hours": 4.4, "longest_run": "Our DFT code, r²SCAN+rVV10 single point (12 atoms, 280 k-points, spin-polarised, light settings): 5.0 min on 16 vCPUs (AMD EPYC)", "notes_on_the_results": {"notes": ["Its formation energy is from ferromagnetic fcc Co (space group Fm-3m, lower in r²SCAN+rVV10 than its usual form) and Si (space group Fd-3m)."]}}], "hybrid functionals": [{"method": "B3LYP", "program": "our DFT code", "values": {"formation energy": -0.076}, "minus_measured": {"formation energy": 0.349}, "volume_above_measured_percent": 2.7, "magnetic_order": "antiferromagnetic", "vCPU_hours": 137, "H100_GPU_hours": 0.037, "longest_run": "Our DFT code, B3LYP relaxation (24 atoms, 54 k-points, spin-polarised, 7 steps): 54 min on 32 vCPUs (AMD EPYC)"}, {"method": "HSE06", "program": "our DFT code", "values": {"formation energy": -0.211}, "minus_measured": {"formation energy": 0.214}, "volume_above_measured_percent": 1.8, "magnetic_order": "ferromagnetic, undecided", "vCPU_hours": 59, "H100_GPU_hours": 0.037, "longest_run": "Our DFT code, HSE06 relaxation (24 atoms, 54 k-points, spin-polarised, 10 steps): 49 min on 32 vCPUs (AMD EPYC)"}, {"method": "HSE06+D3", "program": "our DFT code", "values": {"formation energy": -0.323}, "minus_measured": {"formation energy": 0.102}, "volume_above_measured_percent": -4.5, "magnetic_order": "antiferromagnetic, undecided", "vCPU_hours": 58, "longest_run": "Our DFT code, HSE06+D3 relaxation (24 atoms, 54 k-points, spin-polarised, 7 steps): 52 min on 32 vCPUs (Intel Xeon)"}, {"method": "HSEsol", "program": "our DFT code", "values": {"formation energy": -0.275}, "minus_measured": {"formation energy": 0.15}, "volume_above_measured_percent": -3.5, "magnetic_order": "antiferromagnetic", "vCPU_hours": 54, "H100_GPU_hours": 0.037, "longest_run": "Our DFT code, HSEsol relaxation (24 atoms, 54 k-points, spin-polarised, 6 steps): 55 min on 32 vCPUs (AMD EPYC)"}, {"method": "PBE0", "program": "our DFT code", "values": {"formation energy": -0.224}, "minus_measured": {"formation energy": 0.201}, "volume_above_measured_percent": -0.2, "magnetic_order": "antiferromagnetic", "vCPU_hours": 80, "H100_GPU_hours": 0.037, "longest_run": "Our DFT code, PBE0 relaxation (24 atoms, 54 k-points, spin-polarised, 7 steps): 45 min on 32 vCPUs (AMD EPYC)"}, {"method": "r²SCAN0", "program": "our DFT code", "values": {"formation energy": -0.193}, "minus_measured": {"formation energy": 0.232}, "volume_above_measured_percent": 2.5, "magnetic_order": "ferrimagnetic", "vCPU_hours": 162, "H100_GPU_hours": 0.037, "longest_run": "Our DFT code, r²SCAN0 relaxation (24 atoms, 54 k-points, spin-polarised, 12 steps): 3.2 h on 32 vCPUs (AMD EPYC)", "notes_on_the_results": {"notes": ["Its formation energy is from hcp Co (space group P6_3/mmc, antiferromagnetic in the lowest state that our search found in r²SCAN0, unlike the real metal) and Si (space group Fd-3m)."]}}, {"method": "r²SCANh", "program": "our DFT code", "values": {"formation energy": -0.223}, "minus_measured": {"formation energy": 0.202}, "volume_above_measured_percent": -2.6, "magnetic_order": "antiferromagnetic", "vCPU_hours": 62, "H100_GPU_hours": 0.037, "longest_run": "Our DFT code, r²SCANh relaxation (24 atoms, 54 k-points, spin-polarised, 12 steps): 70 min on 32 vCPUs (AMD EPYC)"}], "the RPA": [{"method": "RPA", "program": "VASP 6.6.1", "structure_from": "r²SCAN", "magnetic_order_of_its_ground_state": "ferromagnetic", "qualified_as": {"formation energy": "from ferromagnetic hcp Co"}, "uncertainty_of_the_calculation": {"formation energy": 0.06, "cohesive energy": 0.41}, "notes": ["In our two tests on magnetic alloys the RPA was no surer than r²SCAN: both came within 0.02 eV per atom of CoPt's measured formation enthalpy, and bound FePt about 0.1 too strongly.", "The RPA's orbitals, r²SCAN's and not PBEsol's, were chosen here partly because they matched measured energies and volumes slightly better, in tests that may have included this crystal."], "values": {"formation energy": -0.29, "cohesive energy": 4.59}, "minus_measured": {"formation energy": 0.14, "cohesive energy": -0.35}}]}, "without_a_value": [{"methods": ["PBE+U in our DFT code"], "why": "Our set-up doesn't run it: PBE+U's Hubbard U and elements' energies were fitted to oxides, and don't hold in an alloy."}, {"methods": ["SCAN in VASP"], "why": "Our set-up doesn't run it."}, {"methods": ["r²SCAN-L in VASP"], "why": "It gave no result. The electrons settled in another state when the bands were calculated."}, {"methods": ["AFQMC on cohesion, on r²SCAN in our DFT code"], "why": "Our set-up doesn't run it: As it's set up here, AFQMC walks closed shells at one k-point, so it takes only an insulator without moments, and this crystal isn't one."}, {"methods": ["diffusion Monte Carlo on cohesion, on r²SCAN in our DFT code"], "why": "Our set-up doesn't run it: As it's set up here, diffusion Monte Carlo takes only an insulator without moments, and this crystal isn't one."}]}